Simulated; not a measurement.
{"formula": "ZrAl3", "space_group": "I4/mmm", "property": "cell", "units": {"volume": "Å³ per atom", "a": "Å", "c": "Å"}, "notes": ["The measured volume is a single paper's, mostly at room temperature, and other papers' can differ from it by 1 or 2%.", "A calculated cell leaves out zero-point and thermal expansion, unless its method names them.", "The starting structure is a measured one from the Crystallography Open Database, with 8 atoms in the primitive cell.", "A method without structure_from relaxed the crystal itself. Its time sums all of its runs on this crystal, with any search of magnetic orders. A method with structure_from starts from that ground state, whose runs its time leaves out, and so does one with relaxed_again_from, which then relaxes the crystal by its own method. Runs on elements and free atoms, which many crystals share, are mostly left out too. Machines differ, so like runs' times can differ severalfold. K-points are counted before symmetry."], "measured": [{"quantity": "volume", "value": 17.27, "conditions": "at an unlisted temperature", "source": "Ma et al., Acta Crystallographica B, 1992; COD 2100751"}, {"quantity": "a", "value": 3.999, "conditions": "at an unlisted temperature", "source": "Ma et al., Acta Crystallographica B, 1992; COD 2100751"}, {"quantity": "c", "value": 17.283, "conditions": "at an unlisted temperature", "source": "Ma et al., Acta Crystallographica B, 1992; COD 2100751"}], "calculated": {"learned potentials": [{"method": "MACE-MPA-0 (a learned potential that was trained on PBE), at its own relaxed structure and not DFT's", "program": "UPET 0.3.1; MACE 0.3.16; ASE 3.30", "calculation": "a look by learned potentials", "values": {"volume": 17.19}, "minus_measured": {"volume": -0.08}, "vCPU_hours": 0.21, "longest_run": "The learned potentials MACE-MPA-0, PET-MAD, PET-OMat and PET-OMATPES, relaxation in each (8 atoms): 30 s on 4 vCPUs (Intel Xeon)", "time_is_shared_with": ["PET-MAD", "PET-OMATPES", "PET-OMat"]}, {"method": "PET-MAD (a learned potential that was trained on r²SCAN), at its own relaxed structure and not DFT's", "program": "UPET 0.3.1; MACE 0.3.16; ASE 3.30", "calculation": "a look by learned potentials", "values": {"volume": 17.3}, "minus_measured": {"volume": 0.03}, "vCPU_hours": 0.21, "longest_run": "The learned potentials MACE-MPA-0, PET-MAD, PET-OMat and PET-OMATPES, relaxation in each (8 atoms): 30 s on 4 vCPUs (Intel Xeon)", "time_is_shared_with": ["PET-OMATPES", "PET-OMat", "MACE-MPA-0"]}, {"method": "PET-OMat (a learned potential that was trained on PBE), at its own relaxed structure and not DFT's", "program": "UPET 0.3.1; MACE 0.3.16; ASE 3.30", "calculation": "a look by learned potentials", "values": {"volume": 17.45}, "minus_measured": {"volume": 0.18}, "vCPU_hours": 0.21, "longest_run": "The learned potentials MACE-MPA-0, PET-MAD, PET-OMat and PET-OMATPES, relaxation in each (8 atoms): 30 s on 4 vCPUs (Intel Xeon)", "time_is_shared_with": ["PET-MAD", "PET-OMATPES", "MACE-MPA-0"]}, {"method": "PET-OMATPES (a learned potential that was trained on r²SCAN), at its own relaxed structure and not DFT's", "program": "UPET 0.3.1; MACE 0.3.16; ASE 3.30", "calculation": "a look by learned potentials", "values": {"volume": 17.19}, "minus_measured": {"volume": -0.08}, "vCPU_hours": 0.21, "longest_run": "The learned potentials MACE-MPA-0, PET-MAD, PET-OMat and PET-OMATPES, relaxation in each (8 atoms): 30 s on 4 vCPUs (Intel Xeon)", "time_is_shared_with": ["PET-MAD", "PET-OMat", "MACE-MPA-0"]}], "the local density approximation": [{"method": "LDA", "program": "our DFT code", "values": {"volume": 16.65, "a": 3.953, "c": 17.049}, "minus_measured": {"volume": -0.62, "a": -0.046, "c": -0.234}, "volume_above_measured_percent": -3.6, "vCPU_hours": 0.04, "longest_run": "Our DFT code, LDA single point with band energies (8 atoms, 400 k-points, bands at 157 k-points): 12 s on 4 vCPUs (Intel Xeon)"}], "GGAs": [{"method": "BLYP", "program": "our DFT code", "values": {"volume": 18.1, "a": 4.058, "c": 17.586}, "minus_measured": {"volume": 0.83, "a": 0.059, "c": 0.303}, "volume_above_measured_percent": 4.8, "vCPU_hours": 0.043, "longest_run": "Our DFT code, BLYP single point (8 atoms, 576 k-points): 8 s on 4 vCPUs (Intel Xeon)"}, {"method": "PBE", "program": "VASP 6.6.1", "values": {"volume": 17.47, "a": 4.016, "c": 17.327}, "minus_measured": {"volume": 0.2, "a": 0.017, "c": 0.044}, "volume_above_measured_percent": 1.1}, {"method": "PBE", "program": "our DFT code", "values": {"volume": 17.46, "a": 4.016, "c": 17.328}, "minus_measured": {"volume": 0.19, "a": 0.017, "c": 0.045}, "volume_above_measured_percent": 1.1, "vCPU_hours": 0.043, "longest_run": "Our DFT code, PBE single point (8 atoms, 576 k-points): 11 s on 4 vCPUs (Intel Xeon)"}, {"method": "PBEsol", "program": "our DFT code", "values": {"volume": 17.05, "a": 3.985, "c": 17.18}, "minus_measured": {"volume": -0.22, "a": -0.014, "c": -0.103}, "volume_above_measured_percent": -1.3, "vCPU_hours": 0.039, "longest_run": "Our DFT code, PBEsol single point with band energies (8 atoms, 400 k-points, bands at 157 k-points): 12 s on 4 vCPUs (Intel Xeon)"}, {"method": "PBEsol", "program": "VASP 6.6.1", "values": {"volume": 17.07, "a": 3.987, "c": 17.178}, "minus_measured": {"volume": -0.2, "a": -0.012, "c": -0.105}, "volume_above_measured_percent": -1.2}, {"method": "revPBE", "program": "our DFT code", "values": {"volume": 17.72, "a": 4.035, "c": 17.411}, "minus_measured": {"volume": 0.45, "a": 0.036, "c": 0.128}, "volume_above_measured_percent": 2.6, "vCPU_hours": 0.056, "longest_run": "Our DFT code, revPBE single point with band energies (8 atoms, 400 k-points, bands at 157 k-points): 13 s on 4 vCPUs (Intel Xeon)"}, {"method": "RPBE", "program": "our DFT code", "values": {"volume": 17.8, "a": 4.041, "c": 17.438}, "minus_measured": {"volume": 0.53, "a": 0.042, "c": 0.155}, "volume_above_measured_percent": 3.1, "vCPU_hours": 0.05, "longest_run": "Our DFT code, RPBE relaxation (8 atoms, 243 k-points, 6 steps): 11 s on 4 vCPUs (Intel Xeon)"}], "GGAs with dispersion forces": [{"method": "BEEF-vdW", "program": "VASP 6.6.1", "values": {"volume": 17.41, "a": 4.014, "c": 17.291}, "minus_measured": {"volume": 0.14, "a": 0.015, "c": 0.008}, "volume_above_measured_percent": 0.8}, {"method": "optB86b-vdW", "program": "VASP 6.6.1", "values": {"volume": 17.3, "a": 4.004, "c": 17.274}, "minus_measured": {"volume": 0.03, "a": 0.005, "c": -0.009}, "volume_above_measured_percent": 0.2}, {"method": "optB88-vdW", "program": "VASP 6.6.1", "values": {"volume": 17.49, "a": 4.016, "c": 17.354}, "minus_measured": {"volume": 0.22, "a": 0.017, "c": 0.071}, "volume_above_measured_percent": 1.2}, {"method": "PBE+D3", "program": "our DFT code", "values": {"volume": 16.82, "a": 3.968, "c": 17.093}, "minus_measured": {"volume": -0.45, "a": -0.031, "c": -0.19}, "volume_above_measured_percent": -2.6, "vCPU_hours": 0.044, "longest_run": "Our DFT code, PBE+D3 single point with band energies (8 atoms, 400 k-points, bands at 157 k-points): 12 s on 4 vCPUs (Intel Xeon)"}, {"method": "rev-vdW-DF2", "program": "VASP 6.6.1", "values": {"volume": 17.32, "a": 4.004, "c": 17.284}, "minus_measured": {"volume": 0.05, "a": 0.005, "c": 0.001}, "volume_above_measured_percent": 0.3}, {"method": "revPBE+D3", "program": "our DFT code", "values": {"volume": 16.52, "a": 3.946, "c": 16.973}, "minus_measured": {"volume": -0.75, "a": -0.053, "c": -0.31}, "volume_above_measured_percent": -4.4, "vCPU_hours": 0.043, "longest_run": "Our DFT code, revPBE+D3 single point with band energies (8 atoms, 400 k-points, bands at 157 k-points): 11 s on 4 vCPUs (Intel Xeon)"}, {"method": "rVV10", "program": "VASP 6.6.1", "values": {"volume": 17.5, "a": 4.019, "c": 17.338}, "minus_measured": {"volume": 0.23, "a": 0.02, "c": 0.055}, "volume_above_measured_percent": 1.3}, {"method": "vdW-DF-cx", "program": "VASP 6.6.1", "values": {"volume": 17.22, "a": 3.998, "c": 17.231}, "minus_measured": {"volume": -0.05, "a": -0.001, "c": -0.052}, "volume_above_measured_percent": -0.3}, {"method": "vdW-DF2", "program": "VASP 6.6.1", "values": {"volume": 18.07, "a": 4.057, "c": 17.561}, "minus_measured": {"volume": 0.8, "a": 0.058, "c": 0.278}, "volume_above_measured_percent": 4.6}, {"method": "vdW-DF3-opt2", "program": "VASP 6.6.1", "values": {"volume": 17.26, "a": 4, "c": 17.264}, "minus_measured": {"volume": -0.01, "a": 0.001, "c": -0.019}, "volume_above_measured_percent": -0.1}], "meta-GGAs": [{"method": "LAK", "program": "VASP 6.6.1", "values": {"volume": 17.52, "a": 4.021, "c": 17.335}, "minus_measured": {"volume": 0.25, "a": 0.022, "c": 0.052}, "volume_above_measured_percent": 1.4}, {"method": "MS2", "program": "VASP 6.6.1", "values": {"volume": 17.18, "a": 3.994, "c": 17.232}, "minus_measured": {"volume": -0.09, "a": -0.005, "c": -0.051}, "volume_above_measured_percent": -0.5}, {"method": "OFR2", "program": "VASP 6.6.1", "values": {"volume": 17.12, "a": 3.991, "c": 17.195}, "minus_measured": {"volume": -0.15, "a": -0.008, "c": -0.088}, "volume_above_measured_percent": -0.9}, {"method": "revTPSS", "program": "VASP 6.6.1", "values": {"volume": 17.12, "a": 3.992, "c": 17.191}, "minus_measured": {"volume": -0.15, "a": -0.007, "c": -0.092}, "volume_above_measured_percent": -0.9}, {"method": "r²SCAN", "program": "our DFT code", "values": {"volume": 17.23, "a": 4.001, "c": 17.23}, "minus_measured": {"volume": -0.04, "a": 0.002, "c": -0.053}, "volume_above_measured_percent": -0.2, "vCPU_hours": 0.037, "longest_run": "Our DFT code, r²SCAN single point with band energies (8 atoms, 400 k-points, bands at 157 k-points): 9 s on 4 vCPUs (AMD EPYC 9R45)"}, {"method": "r²SCAN", "program": "VASP 6.6.1", "values": {"volume": 17.2, "a": 3.999, "c": 17.212}, "minus_measured": {"volume": -0.07, "a": 0.0, "c": -0.071}, "volume_above_measured_percent": -0.4}, {"method": "r²SCAN", "program": "ABINIT 10.8.3", "values": {"volume": 17.25, "a": 4.002, "c": 17.236}, "minus_measured": {"volume": -0.02, "a": 0.003, "c": -0.047}, "volume_above_measured_percent": -0.1}, {"method": "r²SCAN+D3", "program": "our DFT code", "values": {"volume": 16.95, "a": 3.979, "c": 17.126}, "minus_measured": {"volume": -0.32, "a": -0.02, "c": -0.157}, "volume_above_measured_percent": -1.9, "vCPU_hours": 0.051, "longest_run": "Our DFT code, r²SCAN+D3 single point (8 atoms, 675 k-points): 13 s on 4 vCPUs (Intel Xeon)"}, {"method": "r²SCAN+D4", "program": "our DFT code", "values": {"volume": 17.09, "a": 3.99, "c": 17.178}, "minus_measured": {"volume": -0.18, "a": -0.009, "c": -0.105}, "volume_above_measured_percent": -1.1, "vCPU_hours": 0.047, "longest_run": "Our DFT code, r²SCAN+D4 relaxation (8 atoms, 243 k-points, 5 steps): 11 s on 4 vCPUs (Intel Xeon)"}, {"method": "r²SCAN+rVV10", "program": "our DFT code", "values": {"volume": 17.15, "a": 3.994, "c": 17.202}, "minus_measured": {"volume": -0.12, "a": -0.005, "c": -0.081}, "volume_above_measured_percent": -0.7, "vCPU_hours": 0.093, "longest_run": "Our DFT code, r²SCAN+rVV10 single point (8 atoms, 64 k-points, spin-polarised): 10 s on 4 vCPUs (AMD EPYC)"}, {"method": "r²SCAN-L", "program": "VASP 6.6.1", "values": {"volume": 17.11, "a": 3.99, "c": 17.19}, "minus_measured": {"volume": -0.16, "a": -0.009, "c": -0.093}, "volume_above_measured_percent": -1.0}, {"method": "SCAN", "program": "VASP 6.6.1", "values": {"volume": 17.18, "a": 3.994, "c": 17.237}, "minus_measured": {"volume": -0.09, "a": -0.005, "c": -0.046}, "volume_above_measured_percent": -0.5}], "hybrid functionals": [{"method": "B3LYP", "program": "our DFT code", "values": {"volume": 17.67, "a": 4.028, "c": 17.422}, "minus_measured": {"volume": 0.4, "a": 0.029, "c": 0.139}, "volume_above_measured_percent": 2.3, "vCPU_hours": 0.3, "longest_run": "Our DFT code, B3LYP relaxation (8 atoms, 72 k-points, 6 steps): 58 s on 16 vCPUs (AMD EPYC)"}, {"method": "HSE06", "program": "our DFT code", "values": {"volume": 17.24, "a": 4.001, "c": 17.232}, "minus_measured": {"volume": -0.03, "a": 0.002, "c": -0.051}, "volume_above_measured_percent": -0.2, "vCPU_hours": 0.35, "longest_run": "Our DFT code, HSE06 relaxation (8 atoms, 72 k-points, 4 steps): 69 s on 16 vCPUs (Intel Xeon)"}, {"method": "HSE06", "program": "VASP 6.6.1", "values": {"volume": 17.23, "a": 3.994, "c": 17.276}, "minus_measured": {"volume": -0.04, "a": -0.005, "c": -0.007}, "volume_above_measured_percent": -0.3}, {"method": "HSE06+D3", "program": "our DFT code", "values": {"volume": 16.42, "a": 3.936, "c": 16.956}, "minus_measured": {"volume": -0.85, "a": -0.063, "c": -0.327}, "volume_above_measured_percent": -5.0, "vCPU_hours": 1.1, "longest_run": "Our DFT code, HSE06+D3 relaxation (8 atoms, 147 k-points, 6 steps): 3.9 min on 16 vCPUs (Intel Xeon)"}, {"method": "HSEsol", "program": "our DFT code", "values": {"volume": 16.95, "a": 3.98, "c": 17.122}, "minus_measured": {"volume": -0.32, "a": -0.019, "c": -0.161}, "volume_above_measured_percent": -1.9, "vCPU_hours": 0.36, "longest_run": "Our DFT code, HSEsol relaxation (8 atoms, 72 k-points, 6 steps): 73 s on 16 vCPUs (Intel Xeon)"}, {"method": "PBE0", "program": "our DFT code", "values": {"volume": 17.21, "a": 3.997, "c": 17.236}, "minus_measured": {"volume": -0.06, "a": -0.002, "c": -0.047}, "volume_above_measured_percent": -0.4, "vCPU_hours": 0.33, "longest_run": "Our DFT code, PBE0 relaxation (8 atoms, 72 k-points, 4 steps): 67 s on 16 vCPUs (Intel Xeon)"}, {"method": "r²SCAN0", "program": "our DFT code", "values": {"volume": 17.09, "a": 3.988, "c": 17.19}, "minus_measured": {"volume": -0.18, "a": -0.011, "c": -0.093}, "volume_above_measured_percent": -1.1, "vCPU_hours": 0.37, "longest_run": "Our DFT code, r²SCAN0 relaxation (8 atoms, 72 k-points, 6 steps): 75 s on 16 vCPUs (Intel Xeon)"}, {"method": "r²SCANh", "program": "our DFT code", "values": {"volume": 17.17, "a": 3.996, "c": 17.198}, "minus_measured": {"volume": -0.1, "a": -0.003, "c": -0.085}, "volume_above_measured_percent": -0.6, "vCPU_hours": 0.45, "longest_run": "Our DFT code, r²SCANh relaxation (8 atoms, 72 k-points, 4 steps): 91 s on 16 vCPUs (Intel Xeon)"}]}, "without_a_value": [{"methods": ["AM05 in VASP"], "why": "It gave no result. The electrons did not reach self-consistency."}]}